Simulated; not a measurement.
{"formula": "Li4GeS4", "space_group": "Pnma", "property": "cell", "units": {"volume": "Å³ per atom", "a": "Å", "b": "Å", "c": "Å"}, "notes": ["The measured volume is a single paper's, mostly at room temperature, and other papers' can differ from it by 1 or 2%.", "A calculated cell leaves out zero-point and thermal expansion, unless its method names them.", "The starting structure is a measured one from the Crystallography Open Database, with 36 atoms in the primitive cell.", "A method without structure_from relaxed the crystal itself. Its time sums all of its runs on this crystal, with any search of magnetic orders. A method with structure_from starts from that ground state, whose runs its time leaves out, and so does one with relaxed_again_from, which then relaxes the crystal by its own method. Runs on elements and free atoms, which many crystals share, are mostly left out too. Machines differ, so like runs' times can differ severalfold. K-points are counted before symmetry."], "measured": [{"quantity": "volume", "value": 18.59, "conditions": "at an unlisted temperature", "source": "Solid State Ionics 154, 789, 2002; COD 1531922"}, {"quantity": "a", "value": 14.034, "conditions": "at an unlisted temperature", "source": "Solid State Ionics 154, 789, 2002; COD 1531922"}, {"quantity": "b", "value": 7.755, "conditions": "at an unlisted temperature", "source": "Solid State Ionics 154, 789, 2002; COD 1531922"}, {"quantity": "c", "value": 6.15, "conditions": "at an unlisted temperature", "source": "Solid State Ionics 154, 789, 2002; COD 1531922"}], "calculated": {"the local density approximation": [{"method": "LDA", "program": "our DFT code", "values": {"volume": 17.43, "a": 13.8, "b": 7.589, "c": 5.993}, "minus_measured": {"volume": -1.16, "a": -0.234, "b": -0.166, "c": -0.157}, "volume_above_measured_percent": -6.2, "vCPU_hours": 0.18, "longest_run": "Our DFT code, LDA single point (36 atoms, 18 k-points, spin-polarised): 25 s on 4 vCPUs (AMD EPYC)"}], "GGAs": [{"method": "AM05", "program": "VASP 6.6.1", "values": {"volume": 18.65, "a": 14.104, "b": 7.753, "c": 6.14}, "minus_measured": {"volume": 0.06, "a": 0.07, "b": -0.002, "c": -0.01}, "volume_above_measured_percent": 0.3}, {"method": "BLYP", "program": "our DFT code", "values": {"volume": 19.89, "a": 14.213, "b": 7.903, "c": 6.375}, "minus_measured": {"volume": 1.3, "a": 0.179, "b": 0.148, "c": 0.225}, "volume_above_measured_percent": 7.0, "vCPU_hours": 0.17, "longest_run": "Our DFT code, BLYP single point (36 atoms, 18 k-points, spin-polarised): 27 s on 4 vCPUs (AMD EPYC)"}, {"method": "PBE", "program": "VASP 6.6.1", "values": {"volume": 18.97, "a": 14.127, "b": 7.786, "c": 6.209}, "minus_measured": {"volume": 0.38, "a": 0.093, "b": 0.031, "c": 0.059}, "volume_above_measured_percent": 2.0}, {"method": "PBE", "program": "our DFT code", "values": {"volume": 18.98, "a": 14.121, "b": 7.789, "c": 6.21}, "minus_measured": {"volume": 0.39, "a": 0.087, "b": 0.034, "c": 0.06}, "volume_above_measured_percent": 2.1, "vCPU_hours": 0.18, "longest_run": "Our DFT code, PBE single point (36 atoms, 18 k-points, spin-polarised): 29 s on 4 vCPUs (AMD EPYC)"}, {"method": "PBEsol", "program": "our DFT code", "values": {"volume": 18.25, "a": 14.029, "b": 7.704, "c": 6.078}, "minus_measured": {"volume": -0.34, "a": -0.005, "b": -0.051, "c": -0.072}, "volume_above_measured_percent": -1.8, "vCPU_hours": 0.18, "longest_run": "Our DFT code, PBEsol single point (36 atoms, 18 k-points, spin-polarised): 26 s on 4 vCPUs (AMD EPYC)"}, {"method": "PBEsol", "program": "VASP 6.6.1", "values": {"volume": 18.27, "a": 14.036, "b": 7.705, "c": 6.081}, "minus_measured": {"volume": -0.32, "a": 0.002, "b": -0.05, "c": -0.069}, "volume_above_measured_percent": -1.7}, {"method": "revPBE", "program": "our DFT code", "values": {"volume": 19.76, "a": 14.287, "b": 7.892, "c": 6.309}, "minus_measured": {"volume": 1.17, "a": 0.253, "b": 0.137, "c": 0.159}, "volume_above_measured_percent": 6.3, "vCPU_hours": 0.22, "longest_run": "Our DFT code, revPBE single point (36 atoms, 18 k-points, spin-polarised): 29 s on 4 vCPUs (AMD EPYC)"}, {"method": "RPBE", "program": "our DFT code", "values": {"volume": 19.89, "a": 14.293, "b": 7.909, "c": 6.333}, "minus_measured": {"volume": 1.3, "a": 0.259, "b": 0.154, "c": 0.183}, "volume_above_measured_percent": 7.0, "vCPU_hours": 0.22, "longest_run": "Our DFT code, RPBE single point (36 atoms, 18 k-points, spin-polarised): 29 s on 4 vCPUs (AMD EPYC)"}], "GGAs with dispersion forces": [{"method": "BEEF-vdW", "program": "VASP 6.6.1", "values": {"volume": 18.98, "a": 14.082, "b": 7.78, "c": 6.237}, "minus_measured": {"volume": 0.39, "a": 0.048, "b": 0.025, "c": 0.087}, "volume_above_measured_percent": 2.1}, {"method": "optB86b-vdW", "program": "VASP 6.6.1", "values": {"volume": 18.5, "a": 14.047, "b": 7.721, "c": 6.141}, "minus_measured": {"volume": -0.09, "a": 0.013, "b": -0.034, "c": -0.009}, "volume_above_measured_percent": -0.5}, {"method": "optB88-vdW", "program": "VASP 6.6.1", "values": {"volume": 18.63, "a": 14.037, "b": 7.729, "c": 6.18}, "minus_measured": {"volume": 0.04, "a": 0.003, "b": -0.026, "c": 0.03}, "volume_above_measured_percent": 0.2}, {"method": "PBE+D3", "program": "our DFT code", "values": {"volume": 17.73, "a": 13.858, "b": 7.61, "c": 6.05}, "minus_measured": {"volume": -0.86, "a": -0.176, "b": -0.145, "c": -0.1}, "volume_above_measured_percent": -4.7, "vCPU_hours": 0.32, "longest_run": "Our DFT code, PBE+D3 single point (36 atoms, 18 k-points, spin-polarised): 29 s on 4 vCPUs (AMD EPYC)"}, {"method": "rev-vdW-DF2", "program": "VASP 6.6.1", "values": {"volume": 18.53, "a": 14.04, "b": 7.722, "c": 6.154}, "minus_measured": {"volume": -0.06, "a": 0.006, "b": -0.033, "c": 0.004}, "volume_above_measured_percent": -0.3}, {"method": "revPBE+D3", "program": "our DFT code", "values": {"volume": 17.2, "a": 13.772, "b": 7.525, "c": 5.976}, "minus_measured": {"volume": -1.39, "a": -0.262, "b": -0.23, "c": -0.174}, "volume_above_measured_percent": -7.5, "vCPU_hours": 0.25, "longest_run": "Our DFT code, revPBE+D3 single point (36 atoms, 18 k-points, spin-polarised): 28 s on 4 vCPUs (AMD EPYC)"}, {"method": "rVV10", "program": "VASP 6.6.1", "values": {"volume": 18.71, "a": 14.042, "b": 7.737, "c": 6.199}, "minus_measured": {"volume": 0.12, "a": 0.008, "b": -0.018, "c": 0.049}, "volume_above_measured_percent": 0.6}, {"method": "vdW-DF-cx", "program": "VASP 6.6.1", "values": {"volume": 18.56, "a": 14.111, "b": 7.737, "c": 6.121}, "minus_measured": {"volume": -0.03, "a": 0.077, "b": -0.018, "c": -0.029}, "volume_above_measured_percent": -0.2}, {"method": "vdW-DF2", "program": "VASP 6.6.1", "values": {"volume": 19.67, "a": 14.16, "b": 7.862, "c": 6.36}, "minus_measured": {"volume": 1.08, "a": 0.126, "b": 0.107, "c": 0.21}, "volume_above_measured_percent": 5.8}, {"method": "vdW-DF3-opt2", "program": "VASP 6.6.1", "values": {"volume": 18.35, "a": 13.996, "b": 7.697, "c": 6.131}, "minus_measured": {"volume": -0.24, "a": -0.038, "b": -0.058, "c": -0.019}, "volume_above_measured_percent": -1.3}], "meta-GGAs": [{"method": "LAK", "program": "VASP 6.6.1", "values": {"volume": 19.03, "a": 14.085, "b": 7.775, "c": 6.255}, "minus_measured": {"volume": 0.44, "a": 0.051, "b": 0.02, "c": 0.105}, "volume_above_measured_percent": 2.3}, {"method": "MS2", "program": "VASP 6.6.1", "values": {"volume": 18.32, "a": 13.94, "b": 7.7, "c": 6.146}, "minus_measured": {"volume": -0.27, "a": -0.094, "b": -0.055, "c": -0.004}, "volume_above_measured_percent": -1.4}, {"method": "r²SCAN", "program": "our DFT code", "values": {"volume": 18.66, "a": 14.056, "b": 7.744, "c": 6.172}, "minus_measured": {"volume": 0.07, "a": 0.022, "b": -0.011, "c": 0.022}, "volume_above_measured_percent": 0.4, "vCPU_hours": 0.37, "longest_run": "Our DFT code, r²SCAN single point with band energies (36 atoms, 18 k-points, bands at 36 k-points): 21 s on 16 vCPUs (AMD EPYC)"}, {"method": "r²SCAN", "program": "VASP 6.6.1", "values": {"volume": 18.69, "a": 14.066, "b": 7.741, "c": 6.178}, "minus_measured": {"volume": 0.1, "a": 0.032, "b": -0.014, "c": 0.028}, "volume_above_measured_percent": 0.5}, {"method": "r²SCAN", "program": "ABINIT 10.8.3", "values": {"volume": 18.73, "a": 14.072, "b": 7.75, "c": 6.181}, "minus_measured": {"volume": 0.14, "a": 0.038, "b": -0.005, "c": 0.031}, "volume_above_measured_percent": 0.7}, {"method": "r²SCAN+D3", "program": "our DFT code", "values": {"volume": 18.12, "a": 13.94, "b": 7.672, "c": 6.099}, "minus_measured": {"volume": -0.47, "a": -0.094, "b": -0.083, "c": -0.051}, "volume_above_measured_percent": -2.6, "vCPU_hours": 0.23, "longest_run": "Our DFT code, r²SCAN+D3 relaxation (36 atoms, 18 k-points, 5 steps): 13 s on 16 vCPUs (AMD EPYC)"}, {"method": "r²SCAN+D4", "program": "our DFT code", "values": {"volume": 18.39, "a": 13.994, "b": 7.707, "c": 6.137}, "minus_measured": {"volume": -0.2, "a": -0.04, "b": -0.048, "c": -0.013}, "volume_above_measured_percent": -1.1, "vCPU_hours": 0.25, "longest_run": "Our DFT code, r²SCAN+D4 single point with band energies (36 atoms, 18 k-points, bands at 18 k-points): 12 s on 16 vCPUs (AMD EPYC)"}, {"method": "r²SCAN+rVV10", "program": "our DFT code", "values": {"volume": 18.37, "a": 14.005, "b": 7.705, "c": 6.128}, "minus_measured": {"volume": -0.22, "a": -0.029, "b": -0.05, "c": -0.022}, "volume_above_measured_percent": -1.2, "vCPU_hours": 0.33, "longest_run": "Our DFT code, r²SCAN+rVV10 single point with band energies (36 atoms, 18 k-points, bands at 18 k-points): 21 s on 16 vCPUs (Intel Xeon)"}, {"method": "SCAN", "program": "VASP 6.6.1", "values": {"volume": 18.53, "a": 14.024, "b": 7.726, "c": 6.157}, "minus_measured": {"volume": -0.06, "a": -0.01, "b": -0.029, "c": 0.007}, "volume_above_measured_percent": -0.3}], "hybrid functionals": [{"method": "B3LYP", "program": "our DFT code", "values": {"volume": 19.32, "a": 14.101, "b": 7.824, "c": 6.303}, "minus_measured": {"volume": 0.73, "a": 0.067, "b": 0.069, "c": 0.153}, "volume_above_measured_percent": 3.9, "vCPU_hours": 0.92, "longest_run": "Our DFT code, B3LYP relaxation (36 atoms, 8 k-points, 6 steps): 86 s on 16 vCPUs (AMD EPYC)"}, {"method": "HSE06", "program": "our DFT code", "values": {"volume": 18.61, "a": 14.034, "b": 7.738, "c": 6.171}, "minus_measured": {"volume": 0.02, "a": 0.0, "b": -0.017, "c": 0.021}, "volume_above_measured_percent": 0.1, "vCPU_hours": 0.73, "longest_run": "Our DFT code, HSE06 relaxation (36 atoms, 8 k-points, 4 steps): 40 s on 16 vCPUs (AMD EPYC)"}, {"method": "HSE06", "program": "VASP 6.6.1", "values": {"volume": 18.49, "a": 14.031, "b": 7.741, "c": 6.129}, "minus_measured": {"volume": -0.1, "a": -0.003, "b": -0.014, "c": -0.021}, "volume_above_measured_percent": -0.5}, {"method": "HSE06+D3", "program": "our DFT code", "values": {"volume": 17.3, "a": 13.733, "b": 7.558, "c": 6.002}, "minus_measured": {"volume": -1.29, "a": -0.301, "b": -0.197, "c": -0.148}, "volume_above_measured_percent": -6.9, "vCPU_hours": 1.1, "longest_run": "Our DFT code, HSE06+D3 relaxation (36 atoms, 8 k-points, 6 steps): 95 s on 16 vCPUs (Intel Xeon)"}, {"method": "HSEsol", "program": "our DFT code", "values": {"volume": 18.13, "a": 13.962, "b": 7.682, "c": 6.084}, "minus_measured": {"volume": -0.46, "a": -0.072, "b": -0.073, "c": -0.066}, "volume_above_measured_percent": -2.5, "vCPU_hours": 3.8, "longest_run": "Our DFT code, HSEsol relaxation (36 atoms, 8 k-points, 5 steps): 7.8 min on 16 vCPUs (AMD EPYC)"}, {"method": "PBE0", "program": "our DFT code", "values": {"volume": 18.59, "a": 14.033, "b": 7.735, "c": 6.167}, "minus_measured": {"volume": 0.0, "a": -0.001, "b": -0.02, "c": 0.017}, "volume_above_measured_percent": 0.0, "vCPU_hours": 0.98, "longest_run": "Our DFT code, PBE0 relaxation (36 atoms, 8 k-points, 4 steps): 72 s on 16 vCPUs (AMD EPYC)"}, {"method": "r²SCAN0", "program": "our DFT code", "values": {"volume": 18.45, "a": 14.008, "b": 7.718, "c": 6.144}, "minus_measured": {"volume": -0.14, "a": -0.026, "b": -0.037, "c": -0.006}, "volume_above_measured_percent": -0.8, "vCPU_hours": 0.74, "longest_run": "Our DFT code, r²SCAN0 relaxation (36 atoms, 8 k-points, 5 steps): 50 s on 16 vCPUs (AMD EPYC)"}, {"method": "r²SCANh", "program": "our DFT code", "values": {"volume": 18.59, "a": 14.045, "b": 7.732, "c": 6.162}, "minus_measured": {"volume": 0.0, "a": 0.011, "b": -0.023, "c": 0.012}, "volume_above_measured_percent": 0.0, "vCPU_hours": 0.65, "longest_run": "Our DFT code, r²SCANh relaxation (36 atoms, 8 k-points, 4 steps): 52 s on 16 vCPUs (AMD EPYC)"}]}, "without_a_value": [{"methods": ["revTPSS in VASP"], "why": "Our set-up doesn't run it."}, {"methods": ["r²SCAN-L in VASP"], "why": "Our set-up doesn't run it."}, {"methods": ["OFR2 in VASP"], "why": "Our set-up doesn't run it."}]}